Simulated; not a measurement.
{"formula": "ThOS", "space_group": "P4/nmm", "property": "cell", "units": {"volume": "Å³ per atom", "a": "Å", "c": "Å"}, "notes": ["The measured volume is a single paper's, mostly at room temperature, and other papers' can differ from it by 1 or 2%.", "A calculated cell leaves out zero-point and thermal expansion, unless its method names them.", "The starting structure is a measured one from the Crystallography Open Database, with 6 atoms in the primitive cell.", "A method without structure_from relaxed the crystal itself. Its time sums all of its runs on this crystal, with any search of magnetic orders. A method with structure_from starts from that ground state, whose runs its time leaves out, and so does one with relaxed_again_from, which then relaxes the crystal by its own method. Runs on elements and free atoms, which many crystals share, are mostly left out too. Machines differ, so like runs' times can differ severalfold. K-points are counted before symmetry."], "measured": [{"quantity": "volume", "value": 17.62, "conditions": "at 100 K", "source": "Koscielski et al., Inorganic Chemistry, 2012; COD 4329799"}, {"quantity": "a", "value": 3.958, "conditions": "at 100 K", "source": "Koscielski et al., Inorganic Chemistry, 2012; COD 4329799"}, {"quantity": "c", "value": 6.747, "conditions": "at 100 K", "source": "Koscielski et al., Inorganic Chemistry, 2012; COD 4329799"}], "calculated": {"the local density approximation": [{"method": "LDA", "program": "our DFT code", "values": {"volume": 16.99, "a": 3.915, "c": 6.649}, "minus_measured": {"volume": -0.63, "a": -0.043, "c": -0.098}, "volume_above_measured_percent": -3.6, "vCPU_hours": 0.046, "longest_run": "Our DFT code, LDA single point (6 atoms, 512 k-points): 10 s on 4 vCPUs (Intel Xeon)"}], "GGAs": [{"method": "AM05", "program": "VASP 6.6.1", "values": {"volume": 17.34, "a": 3.939, "c": 6.708}, "minus_measured": {"volume": -0.28, "a": -0.019, "c": -0.039}, "volume_above_measured_percent": -1.6}, {"method": "BLYP", "program": "our DFT code", "values": {"volume": 18.74, "a": 4.033, "c": 6.913}, "minus_measured": {"volume": 1.12, "a": 0.075, "c": 0.166}, "volume_above_measured_percent": 6.4, "vCPU_hours": 0.062, "longest_run": "Our DFT code, BLYP single point with band energies (6 atoms, 96 k-points, bands at 70 k-points): 20 s on 4 vCPUs (Intel Xeon)"}, {"method": "PBE", "program": "VASP 6.6.1", "values": {"volume": 17.95, "a": 3.98, "c": 6.796}, "minus_measured": {"volume": 0.33, "a": 0.022, "c": 0.049}, "volume_above_measured_percent": 1.9}, {"method": "PBE", "program": "our DFT code", "values": {"volume": 17.9, "a": 3.978, "c": 6.787}, "minus_measured": {"volume": 0.28, "a": 0.02, "c": 0.04}, "volume_above_measured_percent": 1.6, "vCPU_hours": 0.063, "longest_run": "Our DFT code, PBE relaxation (6 atoms, 96 k-points, 7 steps): 21 s on 4 vCPUs (Intel Xeon)"}, {"method": "PBEsol", "program": "our DFT code", "values": {"volume": 17.29, "a": 3.936, "c": 6.695}, "minus_measured": {"volume": -0.33, "a": -0.022, "c": -0.052}, "volume_above_measured_percent": -1.8, "vCPU_hours": 0.054, "longest_run": "Our DFT code, PBEsol single point (6 atoms, 96 k-points, spin-polarised): 14 s on 4 vCPUs (Intel Xeon)"}, {"method": "PBEsol", "program": "VASP 6.6.1", "values": {"volume": 17.34, "a": 3.939, "c": 6.706}, "minus_measured": {"volume": -0.28, "a": -0.019, "c": -0.041}, "volume_above_measured_percent": -1.6}, {"method": "revPBE", "program": "our DFT code", "values": {"volume": 18.16, "a": 3.995, "c": 6.827}, "minus_measured": {"volume": 0.54, "a": 0.037, "c": 0.08}, "volume_above_measured_percent": 3.1, "vCPU_hours": 0.043, "longest_run": "Our DFT code, revPBE single point (6 atoms, 96 k-points, spin-polarised): 15 s on 4 vCPUs (Intel Xeon)"}, {"method": "RPBE", "program": "our DFT code", "values": {"volume": 18.26, "a": 4.001, "c": 6.842}, "minus_measured": {"volume": 0.64, "a": 0.043, "c": 0.095}, "volume_above_measured_percent": 3.6, "vCPU_hours": 0.041, "longest_run": "Our DFT code, RPBE relaxation (6 atoms, 96 k-points, 6 steps): 15 s on 4 vCPUs (Intel Xeon)"}], "GGAs with dispersion forces": [{"method": "BEEF-vdW", "program": "VASP 6.6.1", "values": {"volume": 18.11, "a": 3.992, "c": 6.82}, "minus_measured": {"volume": 0.49, "a": 0.034, "c": 0.073}, "volume_above_measured_percent": 2.8}, {"method": "optB86b-vdW", "program": "VASP 6.6.1", "values": {"volume": 17.68, "a": 3.963, "c": 6.757}, "minus_measured": {"volume": 0.06, "a": 0.005, "c": 0.01}, "volume_above_measured_percent": 0.4}, {"method": "optB88-vdW", "program": "VASP 6.6.1", "values": {"volume": 17.95, "a": 3.981, "c": 6.797}, "minus_measured": {"volume": 0.33, "a": 0.023, "c": 0.05}, "volume_above_measured_percent": 1.9}, {"method": "rev-vdW-DF2", "program": "VASP 6.6.1", "values": {"volume": 17.71, "a": 3.965, "c": 6.761}, "minus_measured": {"volume": 0.09, "a": 0.007, "c": 0.014}, "volume_above_measured_percent": 0.5}, {"method": "rVV10", "program": "VASP 6.6.1", "values": {"volume": 18.35, "a": 4.011, "c": 6.843}, "minus_measured": {"volume": 0.73, "a": 0.053, "c": 0.096}, "volume_above_measured_percent": 4.2}, {"method": "vdW-DF-cx", "program": "VASP 6.6.1", "values": {"volume": 17.48, "a": 3.948, "c": 6.727}, "minus_measured": {"volume": -0.14, "a": -0.01, "c": -0.02}, "volume_above_measured_percent": -0.8}, {"method": "vdW-DF2", "program": "VASP 6.6.1", "values": {"volume": 19.18, "a": 4.066, "c": 6.962}, "minus_measured": {"volume": 1.56, "a": 0.108, "c": 0.215}, "volume_above_measured_percent": 8.9}, {"method": "vdW-DF3-opt2", "program": "VASP 6.6.1", "values": {"volume": 17.65, "a": 3.96, "c": 6.751}, "minus_measured": {"volume": 0.03, "a": 0.002, "c": 0.004}, "volume_above_measured_percent": 0.2}], "meta-GGAs": [{"method": "LAK", "program": "VASP 6.6.1", "values": {"volume": 18.42, "a": 4.014, "c": 6.858}, "minus_measured": {"volume": 0.8, "a": 0.056, "c": 0.111}, "volume_above_measured_percent": 4.6}, {"method": "MS2", "program": "VASP 6.6.1", "values": {"volume": 17.54, "a": 3.953, "c": 6.736}, "minus_measured": {"volume": -0.08, "a": -0.005, "c": -0.011}, "volume_above_measured_percent": -0.4}, {"method": "revTPSS", "program": "VASP 6.6.1", "values": {"volume": 17.73, "a": 3.968, "c": 6.756}, "minus_measured": {"volume": 0.11, "a": 0.01, "c": 0.009}, "volume_above_measured_percent": 0.6}, {"method": "r²SCAN", "program": "our DFT code", "values": {"volume": 17.85, "a": 3.977, "c": 6.772}, "minus_measured": {"volume": 0.23, "a": 0.019, "c": 0.025}, "volume_above_measured_percent": 1.3, "vCPU_hours": 0.052, "longest_run": "Our DFT code, r²SCAN single point (6 atoms, 384 k-points): 15 s on 4 vCPUs (Intel Xeon)"}, {"method": "r²SCAN", "program": "VASP 6.6.1", "values": {"volume": 17.86, "a": 3.977, "c": 6.775}, "minus_measured": {"volume": 0.24, "a": 0.019, "c": 0.028}, "volume_above_measured_percent": 1.4}, {"method": "r²SCAN+D4", "program": "our DFT code", "values": {"volume": 17.71, "a": 3.968, "c": 6.749}, "minus_measured": {"volume": 0.09, "a": 0.01, "c": 0.002}, "volume_above_measured_percent": 0.5, "vCPU_hours": 0.061, "longest_run": "Our DFT code, r²SCAN+D4 single point (6 atoms, 96 k-points, spin-polarised): 18 s on 4 vCPUs (Intel Xeon)"}, {"method": "r²SCAN+rVV10", "program": "our DFT code", "values": {"volume": 17.69, "a": 3.967, "c": 6.745}, "minus_measured": {"volume": 0.07, "a": 0.009, "c": -0.002}, "volume_above_measured_percent": 0.4, "vCPU_hours": 0.061, "longest_run": "Our DFT code, r²SCAN+rVV10 single point (6 atoms, 96 k-points, spin-polarised): 18 s on 4 vCPUs (Intel Xeon)"}, {"method": "SCAN", "program": "VASP 6.6.1", "values": {"volume": 17.75, "a": 3.97, "c": 6.756}, "minus_measured": {"volume": 0.13, "a": 0.012, "c": 0.009}, "volume_above_measured_percent": 0.7}], "hybrid functionals": [{"method": "B3LYP", "program": "our DFT code", "values": {"volume": 18.34, "a": 4.006, "c": 6.857}, "minus_measured": {"volume": 0.72, "a": 0.048, "c": 0.11}, "volume_above_measured_percent": 4.1, "vCPU_hours": 0.2, "longest_run": "Our DFT code, B3LYP relaxation (6 atoms, 75 k-points, 6 steps): 24 s on 16 vCPUs (AMD EPYC)"}, {"method": "HSE06", "program": "our DFT code", "values": {"volume": 17.61, "a": 3.956, "c": 6.751}, "minus_measured": {"volume": -0.01, "a": -0.002, "c": 0.004}, "volume_above_measured_percent": 0.0, "vCPU_hours": 0.2, "longest_run": "Our DFT code, r²SCAN single point (6 atoms, 384 k-points): 15 s on 4 vCPUs (Intel Xeon)"}, {"method": "HSE06", "program": "VASP 6.6.1", "values": {"volume": 17.64, "a": 3.96, "c": 6.749}, "minus_measured": {"volume": 0.02, "a": 0.002, "c": 0.002}, "volume_above_measured_percent": 0.1}, {"method": "HSE06+D3", "program": "our DFT code", "values": {"volume": 17.09, "a": 3.921, "c": 6.671}, "minus_measured": {"volume": -0.53, "a": -0.037, "c": -0.076}, "volume_above_measured_percent": -3.0, "vCPU_hours": 0.22, "longest_run": "Our DFT code, r²SCAN+rVV10 single point (6 atoms, 96 k-points, spin-polarised): 18 s on 4 vCPUs (Intel Xeon)"}, {"method": "HSEsol", "program": "our DFT code", "values": {"volume": 17.25, "a": 3.931, "c": 6.695}, "minus_measured": {"volume": -0.37, "a": -0.027, "c": -0.052}, "volume_above_measured_percent": -2.1, "vCPU_hours": 0.77, "longest_run": "Our DFT code, HSEsol relaxation (6 atoms, 75 k-points, 5 steps): 2.3 min on 16 vCPUs (AMD EPYC)"}, {"method": "PBE0", "program": "our DFT code", "values": {"volume": 17.63, "a": 3.958, "c": 6.753}, "minus_measured": {"volume": 0.01, "a": 0.0, "c": 0.006}, "volume_above_measured_percent": 0.1, "vCPU_hours": 0.16, "longest_run": "Our DFT code, PBE0 relaxation (6 atoms, 75 k-points, 5 steps): 16 s on 16 vCPUs (AMD EPYC)"}, {"method": "r²SCAN0", "program": "our DFT code", "values": {"volume": 17.68, "a": 3.963, "c": 6.753}, "minus_measured": {"volume": 0.06, "a": 0.005, "c": 0.006}, "volume_above_measured_percent": 0.3, "vCPU_hours": 0.18, "longest_run": "Our DFT code, r²SCAN0 relaxation (6 atoms, 75 k-points, 6 steps): 19 s on 16 vCPUs (Intel Xeon)"}, {"method": "r²SCANh", "program": "our DFT code", "values": {"volume": 17.78, "a": 3.971, "c": 6.764}, "minus_measured": {"volume": 0.16, "a": 0.013, "c": 0.017}, "volume_above_measured_percent": 0.9, "vCPU_hours": 0.17, "longest_run": "Our DFT code, r²SCANh relaxation (6 atoms, 75 k-points, 5 steps): 19 s on 16 vCPUs (AMD EPYC)"}]}, "without_a_value": [{"methods": ["revPBE+D3 in our DFT code"]}, {"methods": ["r²SCAN+D3 in our DFT code"]}, {"methods": ["r²SCAN in ABINIT"], "why": "Our set-up doesn't run it."}, {"methods": ["PBE+D3 in our DFT code"]}, {"methods": ["r²SCAN-L in VASP"], "why": "Our set-up doesn't run it."}, {"methods": ["OFR2 in VASP"], "why": "Our set-up doesn't run it."}]}